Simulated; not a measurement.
{"formula": "YCu2", "space_group": "Imma", "property": "cell", "units": {"volume": "Å³ per atom", "a": "Å", "b": "Å", "c": "Å"}, "notes": ["The measured volume is a single paper's, mostly at room temperature, and other papers' can differ from it by 1 or 2%.", "A calculated cell leaves out zero-point and thermal expansion, unless its method names them.", "The starting structure is a measured one from the Crystallography Open Database, with 6 atoms in the primitive cell.", "A method without structure_from relaxed the crystal itself. Its time sums all of its runs on this crystal, with any search of magnetic orders. A method with structure_from starts from that ground state, whose runs its time leaves out, and so does one with relaxed_again_from, which then relaxes the crystal by its own method. Runs on elements and free atoms, which many crystals share, are mostly left out too. Machines differ, so like runs' times can differ severalfold. K-points are counted before symmetry."], "measured": [{"quantity": "volume", "value": 18.07, "conditions": "at an unlisted temperature", "source": "Kejriwal and Ryba, Acta Crystallographica 16, 853, 1963; COD 2310298"}, {"quantity": "a", "value": 4.308, "conditions": "at an unlisted temperature", "source": "Kejriwal and Ryba, Acta Crystallographica 16, 853, 1963; COD 2310298"}, {"quantity": "b", "value": 6.891, "conditions": "at an unlisted temperature", "source": "Kejriwal and Ryba, Acta Crystallographica 16, 853, 1963; COD 2310298"}, {"quantity": "c", "value": 7.303, "conditions": "at an unlisted temperature", "source": "Kejriwal and Ryba, Acta Crystallographica 16, 853, 1963; COD 2310298"}], "calculated": {"learned potentials": [{"method": "MACE-MPA-0 (a learned potential that was trained on PBE), at its own relaxed structure and not DFT's", "program": "UPET 0.3.1; MACE 0.3.16; ASE 3.30", "calculation": "a look by learned potentials", "values": {"volume": 18.21}, "minus_measured": {"volume": 0.14}, "vCPU_hours": 0.72, "longest_run": "The learned potentials MACE-MPA-0, PET-MAD, PET-OMat and PET-OMATPES, relaxation in each (28 atoms): 68 s on 4 vCPUs (AMD EPYC)", "time_is_shared_with": ["PET-MAD", "PET-OMATPES", "PET-OMat"]}, {"method": "PET-MAD (a learned potential that was trained on r²SCAN), at its own relaxed structure and not DFT's", "program": "UPET 0.3.1; MACE 0.3.16; ASE 3.30", "calculation": "a look by learned potentials", "values": {"volume": 17.55}, "minus_measured": {"volume": -0.52}, "vCPU_hours": 0.72, "longest_run": "The learned potentials MACE-MPA-0, PET-MAD, PET-OMat and PET-OMATPES, relaxation in each (28 atoms): 68 s on 4 vCPUs (AMD EPYC)", "time_is_shared_with": ["PET-OMATPES", "PET-OMat", "MACE-MPA-0"]}, {"method": "PET-OMat (a learned potential that was trained on PBE), at its own relaxed structure and not DFT's", "program": "UPET 0.3.1; MACE 0.3.16; ASE 3.30", "calculation": "a look by learned potentials", "values": {"volume": 17.88}, "minus_measured": {"volume": -0.19}, "vCPU_hours": 0.72, "longest_run": "The learned potentials MACE-MPA-0, PET-MAD, PET-OMat and PET-OMATPES, relaxation in each (28 atoms): 68 s on 4 vCPUs (AMD EPYC)", "time_is_shared_with": ["PET-MAD", "PET-OMATPES", "MACE-MPA-0"]}, {"method": "PET-OMATPES (a learned potential that was trained on r²SCAN), at its own relaxed structure and not DFT's", "program": "UPET 0.3.1; MACE 0.3.16; ASE 3.30", "calculation": "a look by learned potentials", "values": {"volume": 17.63}, "minus_measured": {"volume": -0.44}, "vCPU_hours": 0.72, "longest_run": "The learned potentials MACE-MPA-0, PET-MAD, PET-OMat and PET-OMATPES, relaxation in each (28 atoms): 68 s on 4 vCPUs (AMD EPYC)", "time_is_shared_with": ["PET-MAD", "PET-OMat", "MACE-MPA-0"]}], "the local density approximation": [{"method": "LDA", "program": "our DFT code", "values": {"volume": 16.49, "a": 4.169, "b": 6.647, "c": 7.138}, "minus_measured": {"volume": -1.58, "a": -0.139, "b": -0.244, "c": -0.165}, "volume_above_measured_percent": -8.7, "vCPU_hours": 0.64, "longest_run": "Our DFT code, LDA single point (12 atoms, 180 k-points, spin-polarised, light settings): 77 s on 4 vCPUs (Intel Xeon)"}], "GGAs": [{"method": "BLYP", "program": "our DFT code", "values": {"volume": 19.4}, "minus_measured": {"volume": 1.33}, "volume_above_measured_percent": 7.4, "vCPU_hours": 0.7, "longest_run": "Our DFT code, BLYP relaxation (6 atoms, 360 k-points, 9 steps): 79 s on 4 vCPUs (Intel Xeon)", "notes_on_the_results": {"notes": ["Its relaxed structure has space group P6/mmm."]}}, {"method": "PBE", "program": "VASP 6.6.1", "values": {"volume": 18.06, "a": 4.296, "b": 6.849, "c": 7.364}, "minus_measured": {"volume": -0.01, "a": -0.012, "b": -0.042, "c": 0.061}, "volume_above_measured_percent": -0.1}, {"method": "PBE", "program": "our DFT code", "values": {"volume": 18.08, "a": 4.282, "b": 6.875, "c": 7.369}, "minus_measured": {"volume": 0.01, "a": -0.026, "b": -0.016, "c": 0.066}, "volume_above_measured_percent": 0.1, "vCPU_hours": 0.51, "longest_run": "Our DFT code, PBE relaxation (6 atoms, 360 k-points, 7 steps): 49 s on 4 vCPUs (Intel Xeon)"}, {"method": "PBEsol", "program": "our DFT code", "values": {"volume": 17.14, "a": 4.223, "b": 6.737, "c": 7.227}, "minus_measured": {"volume": -0.93, "a": -0.085, "b": -0.154, "c": -0.076}, "volume_above_measured_percent": -5.2, "vCPU_hours": 0.42, "longest_run": "Our DFT code, PBEsol relaxation (6 atoms, 360 k-points, 6 steps): 43 s on 4 vCPUs (Intel Xeon)"}, {"method": "PBEsol", "program": "VASP 6.6.1", "values": {"volume": 17.15, "a": 4.226, "b": 6.722, "c": 7.243}, "minus_measured": {"volume": -0.92, "a": -0.082, "b": -0.169, "c": -0.06}, "volume_above_measured_percent": -5.1}, {"method": "revPBE", "program": "our DFT code", "values": {"volume": 18.55, "a": 4.314, "b": 6.936, "c": 7.439}, "minus_measured": {"volume": 0.48, "a": 0.006, "b": 0.045, "c": 0.136}, "volume_above_measured_percent": 2.7, "vCPU_hours": 0.45, "longest_run": "Our DFT code, revPBE relaxation (6 atoms, 360 k-points, 8 steps): 60 s on 4 vCPUs (Intel Xeon)"}, {"method": "RPBE", "program": "our DFT code", "values": {"volume": 18.74, "a": 4.327, "b": 6.963, "c": 7.464}, "minus_measured": {"volume": 0.67, "a": 0.019, "b": 0.072, "c": 0.161}, "volume_above_measured_percent": 3.7, "vCPU_hours": 0.55, "longest_run": "Our DFT code, RPBE relaxation (6 atoms, 360 k-points, 8 steps): 53 s on 4 vCPUs (Intel Xeon)"}], "GGAs with dispersion forces": [{"method": "BEEF-vdW", "program": "VASP 6.6.1", "values": {"volume": 18.46, "a": 4.344, "b": 6.88, "c": 7.413}, "minus_measured": {"volume": 0.39, "a": 0.036, "b": -0.011, "c": 0.11}, "volume_above_measured_percent": 2.2}, {"method": "optB86b-vdW", "program": "VASP 6.6.1", "values": {"volume": 17.55, "a": 4.256, "b": 6.776, "c": 7.302}, "minus_measured": {"volume": -0.52, "a": -0.052, "b": -0.115, "c": -0.001}, "volume_above_measured_percent": -2.9}, {"method": "PBE+D3", "program": "our DFT code", "values": {"volume": 17.15, "a": 4.255, "b": 6.681, "c": 7.241}, "minus_measured": {"volume": -0.92, "a": -0.053, "b": -0.21, "c": -0.062}, "volume_above_measured_percent": -5.1, "vCPU_hours": 0.43, "longest_run": "Our DFT code, PBE+D3 single point (12 atoms, 160 k-points, spin-polarised, light settings): 67 s on 4 vCPUs (Intel Xeon)"}, {"method": "rev-vdW-DF2", "program": "VASP 6.6.1", "values": {"volume": 17.66, "a": 4.251, "b": 6.796, "c": 7.335}, "minus_measured": {"volume": -0.41, "a": -0.057, "b": -0.095, "c": 0.032}, "volume_above_measured_percent": -2.3}, {"method": "revPBE+D3", "program": "our DFT code", "values": {"volume": 16.81, "a": 4.221, "b": 6.613, "c": 7.227}, "minus_measured": {"volume": -1.26, "a": -0.087, "b": -0.278, "c": -0.076}, "volume_above_measured_percent": -6.9, "vCPU_hours": 0.43, "longest_run": "Our DFT code, revPBE+D3 relaxation (6 atoms, 360 k-points, 7 steps): 52 s on 4 vCPUs (Intel Xeon)"}, {"method": "rVV10", "program": "VASP 6.6.1", "values": {"volume": 18.29, "a": 4.303, "b": 6.882, "c": 7.41}, "minus_measured": {"volume": 0.22, "a": -0.005, "b": -0.009, "c": 0.107}, "volume_above_measured_percent": 1.2}, {"method": "vdW-DF-cx", "program": "VASP 6.6.1", "values": {"volume": 17.32, "a": 4.251, "b": 6.739, "c": 7.256}, "minus_measured": {"volume": -0.75, "a": -0.057, "b": -0.152, "c": -0.047}, "volume_above_measured_percent": -4.1}, {"method": "vdW-DF2", "program": "VASP 6.6.1", "values": {"volume": 19.83, "a": 4.35, "b": 7.266, "c": 7.531}, "minus_measured": {"volume": 1.76, "a": 0.042, "b": 0.375, "c": 0.228}, "volume_above_measured_percent": 9.8}, {"method": "vdW-DF3-opt2", "program": "VASP 6.6.1", "values": {"volume": 17.56, "a": 4.256, "b": 6.778, "c": 7.305}, "minus_measured": {"volume": -0.51, "a": -0.052, "b": -0.113, "c": 0.002}, "volume_above_measured_percent": -2.8}], "meta-GGAs": [{"method": "LAK", "program": "VASP 6.6.1", "values": {"volume": 18.67, "a": 4.399, "b": 6.977, "c": 7.3}, "minus_measured": {"volume": 0.6, "a": 0.091, "b": 0.086, "c": -0.003}, "volume_above_measured_percent": 3.4}, {"method": "MS2", "program": "VASP 6.6.1", "values": {"volume": 17.43, "a": 4.252, "b": 6.814, "c": 7.22}, "minus_measured": {"volume": -0.64, "a": -0.056, "b": -0.077, "c": -0.083}, "volume_above_measured_percent": -3.5}, {"method": "revTPSS", "program": "VASP 6.6.1", "values": {"volume": 17.24, "a": 4.252, "b": 6.752, "c": 7.207}, "minus_measured": {"volume": -0.83, "a": -0.056, "b": -0.139, "c": -0.096}, "volume_above_measured_percent": -4.6}, {"method": "r²SCAN", "program": "our DFT code", "values": {"volume": 17.65, "a": 4.259, "b": 6.858, "c": 7.253}, "minus_measured": {"volume": -0.42, "a": -0.049, "b": -0.033, "c": -0.05}, "volume_above_measured_percent": -2.3, "vCPU_hours": 1.0, "longest_run": "Our DFT code, r²SCAN relaxation (6 atoms, 360 k-points, 7 steps): 85 s on 4 vCPUs (Intel Xeon)"}, {"method": "r²SCAN", "program": "VASP 6.6.1", "values": {"volume": 17.66, "a": 4.285, "b": 6.868, "c": 7.203}, "minus_measured": {"volume": -0.41, "a": -0.023, "b": -0.023, "c": -0.1}, "volume_above_measured_percent": -2.2}, {"method": "r²SCAN", "program": "ABINIT 10.8.3", "values": {"volume": 17.67, "a": 4.295, "b": 6.859, "c": 7.196}, "minus_measured": {"volume": -0.4, "a": -0.013, "b": -0.032, "c": -0.107}, "volume_above_measured_percent": -2.2}, {"method": "r²SCAN+D3", "program": "our DFT code", "values": {"volume": 17.24, "a": 4.242, "b": 6.776, "c": 7.198}, "minus_measured": {"volume": -0.83, "a": -0.066, "b": -0.115, "c": -0.105}, "volume_above_measured_percent": -4.6, "vCPU_hours": 1.0, "longest_run": "Our DFT code, r²SCAN+D3 relaxation (6 atoms, 360 k-points, 7 steps): 79 s on 4 vCPUs (Intel Xeon)"}, {"method": "r²SCAN+D4", "program": "our DFT code", "values": {"volume": 17.43, "a": 4.252, "b": 6.81, "c": 7.224}, "minus_measured": {"volume": -0.64, "a": -0.056, "b": -0.081, "c": -0.079}, "volume_above_measured_percent": -3.5, "vCPU_hours": 0.98, "longest_run": "Our DFT code, r²SCAN+D4 relaxation (6 atoms, 360 k-points, 8 steps): 90 s on 4 vCPUs (Intel Xeon)"}, {"method": "r²SCAN+rVV10", "program": "our DFT code", "values": {"volume": 17.4, "a": 4.252, "b": 6.804, "c": 7.217}, "minus_measured": {"volume": -0.67, "a": -0.056, "b": -0.087, "c": -0.086}, "volume_above_measured_percent": -3.7, "vCPU_hours": 1.5, "longest_run": "Our DFT code, r²SCAN+rVV10 relaxation (6 atoms, 864 k-points, 8 steps): 62 s on 16 vCPUs (Intel Xeon)"}, {"method": "SCAN", "program": "VASP 6.6.1", "values": {"volume": 17.43, "a": 4.26, "b": 6.869, "c": 7.149}, "minus_measured": {"volume": -0.64, "a": -0.048, "b": -0.022, "c": -0.154}, "volume_above_measured_percent": -3.5}], "hybrid functionals": [{"method": "B3LYP", "program": "our DFT code", "values": {"volume": 19.22, "a": 4.3, "b": 7.142, "c": 7.508}, "minus_measured": {"volume": 1.15, "a": -0.008, "b": 0.251, "c": 0.205}, "volume_above_measured_percent": 6.4, "vCPU_hours": 3.6, "longest_run": "Our DFT code, B3LYP relaxation (6 atoms, 144 k-points, 10 steps): 9.7 min on 16 vCPUs (AMD EPYC)", "notes_on_the_results": {"notes": ["Its relaxed structure has space group P6/mmm, to within 0.1 Å."]}}, {"method": "HSE06", "program": "our DFT code", "values": {"volume": 18.19, "a": 4.464, "b": 6.82, "c": 7.17}, "minus_measured": {"volume": 0.12, "a": 0.156, "b": -0.071, "c": -0.133}, "volume_above_measured_percent": 0.7, "vCPU_hours": 8.9, "longest_run": "Our DFT code, HSE06 relaxation (6 atoms, 144 k-points, 11 steps): 30 min on 16 vCPUs (AMD EPYC)"}, {"method": "HSE06+D3", "program": "our DFT code", "values": {"volume": 16.92, "a": 4.371, "b": 6.607, "c": 7.031}, "minus_measured": {"volume": -1.15, "a": 0.063, "b": -0.284, "c": -0.272}, "volume_above_measured_percent": -6.3, "vCPU_hours": 9.8, "longest_run": "Our DFT code, HSE06+D3 relaxation (6 atoms, 144 k-points, 11 steps): 31 min on 16 vCPUs (Intel Xeon)"}, {"method": "HSEsol", "program": "our DFT code", "values": {"volume": 17.47, "a": 4.408, "b": 6.724, "c": 7.075}, "minus_measured": {"volume": -0.6, "a": 0.1, "b": -0.167, "c": -0.228}, "volume_above_measured_percent": -3.3, "vCPU_hours": 4.4, "longest_run": "Our DFT code, HSEsol relaxation (6 atoms, 144 k-points, 11 steps): 13 min on 16 vCPUs (Intel Xeon)"}, {"method": "PBE0", "program": "our DFT code", "values": {"volume": 18.2, "a": 4.31, "b": 6.869, "c": 7.379}, "minus_measured": {"volume": 0.13, "a": 0.002, "b": -0.022, "c": 0.076}, "volume_above_measured_percent": 0.8, "vCPU_hours": 9.1, "longest_run": "Our DFT code, PBE0 relaxation (6 atoms, 144 k-points, 5 steps): 30 min on 16 vCPUs (Intel Xeon)"}, {"method": "r²SCAN0", "program": "our DFT code", "values": {"volume": 17.96, "a": 4.29, "b": 6.854, "c": 7.329}, "minus_measured": {"volume": -0.11, "a": -0.018, "b": -0.037, "c": 0.026}, "volume_above_measured_percent": -0.6, "vCPU_hours": 2.2, "longest_run": "Our DFT code, r²SCAN0 relaxation (6 atoms, 144 k-points, 5 steps): 4.8 min on 16 vCPUs (Intel Xeon)"}, {"method": "r²SCANh", "program": "our DFT code", "values": {"volume": 17.75, "a": 4.249, "b": 6.79, "c": 7.383}, "minus_measured": {"volume": -0.32, "a": -0.059, "b": -0.101, "c": 0.08}, "volume_above_measured_percent": -1.8, "vCPU_hours": 25, "longest_run": "Our DFT code, r²SCANh relaxation (6 atoms, 144 k-points, 8 steps): 90 min on 16 vCPUs (AMD EPYC)"}]}, "without_a_value": [{"methods": ["AM05 in VASP"], "why": "Our set-up doesn't run it."}, {"methods": ["optB88-vdW in VASP"], "why": "Our set-up doesn't run it."}, {"methods": ["r²SCAN-L in VASP"], "why": "Our set-up doesn't run it."}, {"methods": ["OFR2 in VASP"], "why": "Our set-up doesn't run it."}]}